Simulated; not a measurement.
{"formula": "YMg", "space_group": "Pm-3m", "property": "formation and cohesive energy", "units": {"formation energy": "eV per atom", "cohesive energy": "eV per atom"}, "notes": ["A measured enthalpy of formation is usually for about 298 K, and from the elements in their standard states. It includes zero-point motion and the heat that the compound and its elements take up from 0 K, which a calculated formation energy leaves out.", "The measured volume is a single paper's, mostly at room temperature, and other papers' can differ from it by 1 or 2%.", "The starting structure is a measured one from the Crystallography Open Database, with 2 atoms in the primitive cell.", "A method without structure_from relaxed the crystal itself. Its time sums all of its runs on this crystal, with any search of magnetic orders. A method with structure_from starts from that ground state, whose runs its time leaves out, and so does one with relaxed_again_from, which then relaxes the crystal by its own method. Runs on elements and free atoms, which many crystals share, are mostly left out too. Machines differ, so like runs' times can differ severalfold. K-points are counted before symmetry."], "measured": [{"quantity": "enthalpy of formation", "value": -0.131, "conditions": "by calorimetry, taken here to be of the form with space group Pm-3m", "source": "quoted by Mezbahul-Islam et al., Journal of Materials, 2014"}, {"quantity": "cohesive energy", "value": 3.08, "conditions": "as an enthalpy, which we made from the first enthalpy of formation above and the elements' measured enthalpies of atomisation at 298 K", "source": "for the elements, Li, A Compendium of Geochemistry, 2000, Table I-2, mostly from the NBS tables of 1982; Cox et al., CODATA Key Values for Thermodynamics, 1989", "remark": "Vibrations, and the free atoms' spin–orbit coupling, usually put such a value below the cohesive energy that is calculated without them, most of all with light or with heavy elements."}], "calculated": {"the local density approximation": [{"method": "LDA", "program": "our DFT code", "notes": ["Its PAW files were made for PBE, and in tests two programs' LDA formation energies typically differed by 0.01 eV per atom, and by 0.02 in oxides."], "values": {"formation energy": -0.106}, "minus_measured": {"formation energy": 0.025}, "volume_above_measured_percent": -7.1, "vCPU_hours": 0.031, "longest_run": "Our DFT code, LDA relaxation (2 atoms, 4,394 k-points, 3 steps): 5 s on 4 vCPUs (AMD EPYC)"}], "GGAs": [{"method": "BLYP", "program": "our DFT code", "values": {"formation energy": -0.103}, "minus_measured": {"formation energy": 0.028}, "volume_above_measured_percent": 2.4, "vCPU_hours": 0.039, "longest_run": "Our DFT code, BLYP single point (4 atoms, 512 k-points, spin-polarised, light settings): 6 s on 4 vCPUs (AMD EPYC)"}, {"method": "PBE", "program": "our DFT code", "values": {"formation energy": -0.109}, "minus_measured": {"formation energy": 0.022}, "volume_above_measured_percent": 0.5, "vCPU_hours": 0.044, "longest_run": "Our DFT code, PBE relaxation (2 atoms, 4,000 k-points, 4 steps): 5 s on 4 vCPUs (AMD EPYC)"}, {"method": "PBEsol", "program": "our DFT code", "values": {"formation energy": -0.104}, "minus_measured": {"formation energy": 0.027}, "volume_above_measured_percent": -3.0, "vCPU_hours": 0.043, "longest_run": "Our DFT code, PBEsol relaxation (2 atoms, 4,000 k-points, 4 steps): 5 s on 4 vCPUs (AMD EPYC)"}, {"method": "revPBE", "program": "our DFT code", "values": {"formation energy": -0.108}, "minus_measured": {"formation energy": 0.023}, "volume_above_measured_percent": 3.2, "vCPU_hours": 0.039, "longest_run": "Our DFT code, revPBE relaxation (2 atoms, 3,456 k-points, 3 steps): 5 s on 4 vCPUs (AMD EPYC)"}, {"method": "RPBE", "program": "our DFT code", "values": {"formation energy": -0.108}, "minus_measured": {"formation energy": 0.023}, "volume_above_measured_percent": 4.1, "vCPU_hours": 0.032, "longest_run": "Our DFT code, RPBE relaxation (2 atoms, 13×13×13 k-mesh, 4 steps): 4 s on 4 vCPUs (AMD EPYC)"}], "GGAs with dispersion forces": [{"method": "BEEF-vdW", "program": "VASP 6.6.1", "values": {"formation energy": -0.109}, "minus_measured": {"formation energy": 0.022}, "volume_above_measured_percent": 0.6}, {"method": "optB86b-vdW", "program": "VASP 6.6.1", "values": {"formation energy": -0.105}, "minus_measured": {"formation energy": 0.026}, "volume_above_measured_percent": -1.8}, {"method": "PBE+D3", "program": "our DFT code", "values": {"formation energy": -0.113}, "minus_measured": {"formation energy": 0.018}, "volume_above_measured_percent": -3.9, "vCPU_hours": 0.037, "longest_run": "Our DFT code, PBE+D3 relaxation (2 atoms, 13×13×13 k-mesh, 4 steps): 4 s on 4 vCPUs (AMD EPYC)"}, {"method": "rev-vdW-DF2", "program": "VASP 6.6.1", "values": {"formation energy": -0.105}, "minus_measured": {"formation energy": 0.026}, "volume_above_measured_percent": -1.6}, {"method": "revPBE+D3", "program": "our DFT code", "values": {"formation energy": -0.11}, "minus_measured": {"formation energy": 0.021}, "volume_above_measured_percent": -4.9, "vCPU_hours": 0.037, "longest_run": "Our DFT code, revPBE+D3 single point (4 atoms, 512 k-points, spin-polarised, light settings): 5 s on 4 vCPUs (AMD EPYC)"}, {"method": "rVV10", "program": "VASP 6.6.1", "values": {"formation energy": -0.109}, "minus_measured": {"formation energy": 0.022}, "volume_above_measured_percent": -0.7}, {"method": "vdW-DF-cx", "program": "VASP 6.6.1", "values": {"formation energy": -0.1}, "minus_measured": {"formation energy": 0.031}, "volume_above_measured_percent": -2.0}, {"method": "vdW-DF2", "program": "VASP 6.6.1", "values": {"formation energy": -0.11}, "minus_measured": {"formation energy": 0.021}, "volume_above_measured_percent": 2.0}, {"method": "vdW-DF3-opt2", "program": "VASP 6.6.1", "values": {"formation energy": -0.105}, "minus_measured": {"formation energy": 0.026}, "volume_above_measured_percent": -2.2}], "meta-GGAs": [{"method": "LAK", "program": "VASP 6.6.1", "values": {"formation energy": -0.128}, "minus_measured": {"formation energy": 0.003}, "volume_above_measured_percent": 3.6, "notes_on_the_results": {"notes": ["Its formation energy is from hcp Y (space group P6_3/mmc, ferromagnetic in LAK, unlike the real metal) and hcp Mg (space group P6_3/mmc)."]}}, {"method": "MS2", "program": "VASP 6.6.1", "values": {"formation energy": -0.127}, "minus_measured": {"formation energy": 0.004}, "volume_above_measured_percent": -0.8, "notes_on_the_results": {"notes": ["Its formation energy is from hcp Y (space group P6_3/mmc, ferromagnetic in MS2, unlike the real metal) and hcp Mg (space group P6_3/mmc)."]}}, {"method": "revTPSS", "program": "VASP 6.6.1", "notes": ["In our tests this functional took one or more elements, which it isn't run on, to energies that seem too low by over 0.1 eV per atom. A compound could do the same."], "values": {"formation energy": -0.118}, "minus_measured": {"formation energy": 0.013}, "volume_above_measured_percent": -1.0}, {"method": "r²SCAN", "program": "our DFT code", "values": {"formation energy": -0.112, "cohesive energy": 3.03}, "minus_measured": {"formation energy": 0.019, "cohesive energy": -0.05}, "volume_above_measured_percent": 1.4, "vCPU_hours": 0.046, "longest_run": "Our DFT code, r²SCAN relaxation (2 atoms, 4,000 k-points, 4 steps): 5 s on 4 vCPUs (AMD EPYC)", "notes_on_the_results": {"notes": ["Its formation energy is from hcp Y (space group P6_3/mmc, ferromagnetic in r²SCAN, unlike the real metal; the moments lower it by about 40 meV per atom) and hcp Mg (space group P6_3/mmc)."]}}, {"method": "r²SCAN", "program": "VASP 6.6.1", "values": {"formation energy": -0.116, "cohesive energy": 3.04}, "minus_measured": {"formation energy": 0.015, "cohesive energy": -0.04}, "volume_above_measured_percent": 1.3, "notes_on_the_results": {"notes": ["Its formation energy is from hcp Y (space group P6_3/mmc, ferromagnetic in r²SCAN, unlike the real metal; the moments lower it by about 40 meV per atom) and hcp Mg (space group P6_3/mmc)."]}}, {"method": "r²SCAN+D3", "program": "our DFT code", "values": {"formation energy": -0.113}, "minus_measured": {"formation energy": 0.018}, "volume_above_measured_percent": -0.6, "vCPU_hours": 0.078, "longest_run": "Our DFT code, r²SCAN+D3 single point (4 atoms, 512 k-points, spin-polarised, light settings): 17 s on 4 vCPUs (AMD EPYC)", "notes_on_the_results": {"notes": ["Its formation energy is from hcp Y (space group P6_3/mmc, ferromagnetic in r²SCAN+D3, unlike the real metal; the moments lower it by about 40 meV per atom) and hcp Mg (space group P6_3/mmc)."]}}, {"method": "r²SCAN+D4", "program": "our DFT code", "values": {"formation energy": -0.128}, "minus_measured": {"formation energy": 0.003}, "volume_above_measured_percent": 0.6, "vCPU_hours": 0.083, "longest_run": "Our DFT code, r²SCAN+D4 single point (4 atoms, 512 k-points, spin-polarised, light settings): 19 s on 4 vCPUs (AMD EPYC)", "notes_on_the_results": {"notes": ["Its formation energy is from hcp Y (space group P6_3/mmc, ferromagnetic in r²SCAN+D4, unlike the real metal; the moments lower it by about 40 meV per atom) and hcp Mg (space group P6_3/mmc)."]}}, {"method": "r²SCAN+rVV10", "program": "our DFT code", "values": {"formation energy": -0.111, "cohesive energy": 3.19}, "minus_measured": {"formation energy": 0.02, "cohesive energy": 0.11}, "volume_above_measured_percent": 0.6, "vCPU_hours": 0.048, "longest_run": "Our DFT code, r²SCAN+rVV10 single point (4 atoms, 512 k-points, spin-polarised, light settings): 5 s on 4 vCPUs (AMD EPYC)", "notes_on_the_results": {"notes": ["Its formation energy is from hcp Y (space group P6_3/mmc, ferromagnetic in r²SCAN+rVV10, unlike the real metal; the moments lower it by about 40 meV per atom) and hcp Mg (space group P6_3/mmc)."]}}, {"method": "SCAN", "program": "VASP 6.6.1", "values": {"formation energy": -0.111}, "minus_measured": {"formation energy": 0.02}, "volume_above_measured_percent": 0.4, "notes_on_the_results": {"notes": ["Its formation energy is from hcp Y (space group P6_3/mmc, ferromagnetic in SCAN, unlike the real metal) and hcp Mg (space group P6_3/mmc)."]}}], "hybrid functionals": [{"method": "B3LYP", "program": "our DFT code", "values": {"formation energy": -0.13}, "minus_measured": {"formation energy": 0.001}, "volume_above_measured_percent": 2.2, "vCPU_hours": 0.19, "longest_run": "Our DFT code, B3LYP relaxation (2 atoms, 864 k-points, 3 steps): 32 s on 16 vCPUs (AMD EPYC)", "notes_on_the_results": {"notes": ["Its formation energy is from hcp Y (space group P6_3/mmc, antiferromagnetic in the lowest state that our search found in B3LYP, unlike the real metal) and hcp Mg (space group P6_3/mmc)."]}}, {"method": "HSE06", "program": "our DFT code", "values": {"formation energy": -0.119}, "minus_measured": {"formation energy": 0.012}, "volume_above_measured_percent": 1.4, "vCPU_hours": 0.21, "longest_run": "Our DFT code, HSE06 relaxation (2 atoms, 864 k-points, 2 steps): 37 s on 16 vCPUs (Intel Xeon)", "notes_on_the_results": {"notes": ["Its formation energy is from hcp Y (space group P6_3/mmc, ferromagnetic in the lowest state that our search found in HSE06, unlike the real metal; the moments lower it by about 50 meV per atom) and hcp Mg (space group P6_3/mmc)."]}}, {"method": "HSE06+D3", "program": "our DFT code", "values": {"formation energy": -0.135}, "minus_measured": {"formation energy": -0.004}, "volume_above_measured_percent": -4.6, "vCPU_hours": 0.33, "longest_run": "Our DFT code, HSE06+D3 relaxation (2 atoms, 864 k-points, 3 steps): 48 s on 16 vCPUs (Intel Xeon)", "notes_on_the_results": {"notes": ["Its formation energy is from hcp Y (space group P6_3/mmc, antiferromagnetic in the lowest state that our search found in HSE06+D3, unlike the real metal) and hcp Mg (space group P6_3/mmc)."]}}, {"method": "HSEsol", "program": "our DFT code", "values": {"formation energy": -0.123}, "minus_measured": {"formation energy": 0.008}, "volume_above_measured_percent": -1.0, "vCPU_hours": 0.29, "longest_run": "Our DFT code, HSEsol relaxation (2 atoms, 864 k-points, 3 steps): 54 s on 16 vCPUs (Intel Xeon)", "notes_on_the_results": {"notes": ["Its formation energy is from hcp Y (space group P6_3/mmc, ferromagnetic in the lowest state that our search found in HSEsol, unlike the real metal) and hcp Mg (space group P6_3/mmc)."]}}, {"method": "PBE0", "program": "our DFT code", "values": {"formation energy": -0.115}, "minus_measured": {"formation energy": 0.016}, "volume_above_measured_percent": 1.4, "vCPU_hours": 0.23, "longest_run": "Our DFT code, PBE0 relaxation (2 atoms, 864 k-points, 2 steps): 40 s on 16 vCPUs (Intel Xeon)", "notes_on_the_results": {"notes": ["Its formation energy is from hcp Y (space group P6_3/mmc, ferromagnetic in the lowest state that our search found in PBE0, unlike the real metal) and hcp Mg (space group P6_3/mmc)."]}}, {"method": "r²SCAN0", "program": "our DFT code", "values": {"formation energy": -0.1}, "minus_measured": {"formation energy": 0.031}, "volume_above_measured_percent": 2.1, "vCPU_hours": 0.3, "longest_run": "Our DFT code, r²SCAN0 relaxation (2 atoms, 864 k-points, 3 steps): 56 s on 16 vCPUs (Intel Xeon)", "notes_on_the_results": {"notes": ["Its formation energy is from hcp Y (space group P6_3/mmc, antiferromagnetic in the lowest state that our search found in r²SCAN0, unlike the real metal) and hcp Mg (space group P6_3/mmc)."]}}, {"method": "r²SCANh", "program": "our DFT code", "values": {"formation energy": -0.109}, "minus_measured": {"formation energy": 0.022}, "volume_above_measured_percent": 1.8, "vCPU_hours": 0.18, "longest_run": "Our DFT code, r²SCANh relaxation (2 atoms, 864 k-points, 3 steps): 29 s on 16 vCPUs (AMD EPYC)", "notes_on_the_results": {"notes": ["Its formation energy is from hcp Y (space group P6_3/mmc, ferromagnetic in the lowest state that our search found in r²SCANh, unlike the real metal; the moments lower it by about 75 meV per atom) and hcp Mg (space group P6_3/mmc)."]}}]}, "without_a_value": [{"methods": ["AM05 in VASP"], "why": "Our set-up doesn't run it."}, {"methods": ["optB88-vdW in VASP"], "why": "Our set-up doesn't run it."}, {"methods": ["OFR2 in VASP"], "why": "Our set-up doesn't run it."}]}